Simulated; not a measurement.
{"formula": "MgF2", "space_group": "P4_2/mnm", "property": "thermal expansion", "units": {"linear thermal expansion": "10⁻⁶/K"}, "notes": ["The starting structure is a measured one from the Crystallography Open Database, with 6 atoms in the primitive cell.", "A method without structure_from relaxed the crystal itself. Its time sums all of its runs on this crystal, with any search of magnetic orders. A method with structure_from starts from that ground state, whose runs its time leaves out, and so does one with relaxed_again_from, which then relaxes the crystal by its own method. Runs on elements and free atoms, which many crystals share, are mostly left out too. Machines differ, so like runs' times can differ severalfold. K-points are counted before symmetry."], "notes_on_several_methods": [{"methods": "all", "note": "This first-order formula was chosen here over the full quasi-harmonic one because it matched measured expansions better, and this crystal may have been among those compared."}], "measured": [{"quantity": "linear thermal expansion", "value": 11, "conditions": "at room temperature", "source": "quoted by Schick et al., arXiv:1701.03966, 2017"}], "calculated": {"learned potentials": [{"method": "PET-MAD, quasi-harmonic to first order, on a structure that the potential relaxed and DFT didn't, at 300 K", "program": "the learned potential PET-MAD", "relaxed_again_from": "r²SCAN", "calculation": "quasi-harmonic phonons in a learned potential", "qualified_as": {"linear thermal expansion": "a mean over directions"}, "values": {"linear thermal expansion": 10.2}, "minus_measured": {"linear thermal expansion": -0.8}, "vCPU_hours": 0.15, "longest_run": "The learned potential PET-MAD, relaxation, and quasi-harmonic phonons in supercells (6-atom unit cell): 2.0 min on 4 vCPUs (AMD EPYC)", "notes_on_the_results": {"notes": ["The axes are those of its cell in P4_2/mnm, with a = 4.62 and c = 3.04 Å. The values along them are very unsure: the length of our pulls alone can part two equivalent directions by 10 × 10⁻⁶/K, as it did when hcp Zr was treated as orthorhombic. It leaves out electrons, spins, defects, melting and other changes of phase, and any anharmonicity beyond the modes' shift with strain."]}}, {"method": "PET-OMAD, quasi-harmonic to first order, on a structure that the potential relaxed and DFT didn't, at 300 K", "program": "the learned potential PET-OMAD", "relaxed_again_from": "r²SCAN", "calculation": "quasi-harmonic phonons in a learned potential", "qualified_as": {"linear thermal expansion": "a mean over directions"}, "values": {"linear thermal expansion": 12.0}, "minus_measured": {"linear thermal expansion": 1.0}, "vCPU_hours": 0.12, "longest_run": "The learned potential PET-OMAD, relaxation, and quasi-harmonic phonons in supercells (6-atom unit cell): 94 s on 4 vCPUs (AMD EPYC)", "notes_on_the_results": {"notes": ["The axes are those of its cell in P4_2/mnm, with a = 4.64 and c = 3.06 Å. The values along them are very unsure: the length of our pulls alone can part two equivalent directions by 10 × 10⁻⁶/K, as it did when hcp Zr was treated as orthorhombic."]}}], "GGAs": [{"method": "PBEsol, quasi-harmonic to first order, at 300 K, on the crystal relaxed again in that", "program": "The DFT code; the learned potential PET-OMAD; the learned potential PET-MAD; the learned potential PET-OMat", "relaxed_again_from": "r²SCAN", "calculation": "quasi-harmonic phonons", "qualified_as": {"linear thermal expansion": "a mean over directions"}, "notes": ["Learned potentials only chose its wavevectors and screened its stability."], "caution": "Some of these results are doubtful; see the notes after them.", "values": {"linear thermal expansion": 10.7}, "minus_measured": {"linear thermal expansion": -0.3}, "vCPU_hours": 0.76, "longest_run": "PBEsol single point (24 atoms, 36 k-points, 528 eV cutoff): 19 s on 4 vCPUs (Intel Xeon)", "notes_on_the_results": {"notes": ["In DFT the crystal is stable at the wavevectors that were calculated, near the volume that zero-point motion gives it. It is stable throughout the zone in the learned potentials PET-MAD and PET-OMat, on structures that the potentials relaxed and DFT didn't. But in the learned potential PET-OMAD, which relaxes the structure in place of DFT, the crystal has an imaginary mode of 36i cm⁻¹ at rest or under a slight strain."]}}], "meta-GGAs": [{"method": "r²SCAN, quasi-harmonic to first order, at 300 K", "program": "The DFT code; the learned potential PET-OMAD; the learned potential PET-MAD; the learned potential PET-OMat", "structure_from": "r²SCAN", "calculation": "quasi-harmonic phonons", "qualified_as": {"linear thermal expansion": "a mean over directions"}, "notes": ["Learned potentials only chose its wavevectors and screened its stability."], "caution": "Some of these results are doubtful; see the notes after them.", "values": {"linear thermal expansion": 9.81}, "minus_measured": {"linear thermal expansion": -1.19}, "vCPU_hours": 1.1, "longest_run": "r²SCAN single point (24 atoms, 36 k-points, 532 eV cutoff): 36 s on 4 vCPUs (Intel Xeon)", "notes_on_the_results": {"notes": ["In DFT the crystal is stable at the wavevectors that were calculated, near the volume that zero-point motion gives it. It is stable throughout the zone in the learned potentials PET-MAD and PET-OMat, on structures that the potentials relaxed and DFT didn't. But in the learned potential PET-OMAD, which relaxes the structure in place of DFT, the crystal has an imaginary mode of 36i cm⁻¹ at rest or under a slight strain."]}}]}, "without_a_value": [{"methods": ["quasi-harmonic phonons in a learned potential (potential: PET-OMat), on r²SCAN"], "why": "It ran, and gave no value of this that we count. Its report says: Thermal expansion, quasi-harmonic to first order, in the learned potential PET-OMat, which learned PBE: not settled, since on a structure that the potential relaxed and DFT didn't, the crystal's phonons, averaged over its pulls and pushes, have an imaginary mode of 27i cm⁻¹ at q = (0.04, 0.04, 0.03), which has 99% of its kinetic energy on F. It may be unstable, or turn so under a slight strain, but a potential can also invent such a mode."}]}